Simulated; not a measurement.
{"formula": "CdGeAs2", "space_group": "I-42d", "property": "thermal conductivity of the lattice", "units": {"thermal conductivity of the lattice": "W/(m K)"}, "notes": ["Defects scatter too, so a real sample's value tends to lie below a perfect crystal's.", "The starting structure is a calculated one from the Materials Project, with 8 atoms in the primitive cell.", "A method without structure_from relaxed the crystal itself. Its time sums all of its runs on this crystal, with any search of magnetic orders. A method with structure_from starts from that ground state, whose runs its time leaves out, and so does one with relaxed_again_from, which then relaxes the crystal by its own method. Runs on elements and free atoms, which many crystals share, are mostly left out too. Machines differ, so like runs' times can differ severalfold. K-points are counted before symmetry."], "measured": [{"quantity": "thermal conductivity of the lattice", "value": 4, "conditions": "at 300 K, on a polycrystal", "source": "quoted by Parker and Singh, arXiv:1203.1802, 2012"}], "calculated": {"other methods": [{"method": "Slack's formula on r²SCAN's elastic constants, at 300 K", "program": "dft", "structure_from": "r²SCAN", "calculation": "Christoffel's equation for sound", "qualified_as": {"thermal conductivity of the lattice": "a mean over directions"}, "notes": ["This is Slack's formula, with a Grüneisen parameter that is only guessed from Poisson's ratio. No scattering of phonons was calculated, and it is often over twofold off."], "values": {"thermal conductivity of the lattice": 4.33}, "minus_measured": {"thermal conductivity of the lattice": 0.33}, "vCPU_hours": 3.1, "longest_run": "r²SCAN relaxation in a fixed cell for the elastic constants (8 atoms, 12×12×12 k-mesh, 4 steps): 5.1 min on 16 vCPUs (Intel Xeon)"}]}}